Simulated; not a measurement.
{"formula": "Rb5Li6B11O22", "space_group": "C2", "property": "cell", "units": {"volume": "Å³ per atom", "a": "Å", "b": "Å", "c": "Å", "β": "degrees"}, "notes": ["The measured volume is a single paper's, mostly at room temperature, and other papers' can differ from it by 1 or 2%.", "A calculated cell leaves out zero-point and thermal expansion, unless its method names them.", "The starting structure is a measured one from the Crystallography Open Database, with 44 atoms in the primitive cell.", "The measured cell has been carried to the calculated one's setting, which needn't be its paper's.", "A method without structure_from relaxed the crystal itself. Its time sums all of its runs on this crystal, with any search of magnetic orders. A method with structure_from starts from that ground state, whose runs its time leaves out, and so does one with relaxed_again_from, which then relaxes the crystal by its own method. Runs on elements and free atoms, which many crystals share, are mostly left out too. Machines differ, so like runs' times can differ severalfold. K-points are counted before symmetry."], "measured": [{"quantity": "volume", "value": 12.34, "conditions": "at 153 K", "source": "Yang et al., Crystal Growth & Design, 2011; COD 4500907"}, {"quantity": "a", "value": 11.625, "conditions": "at 153 K", "source": "Yang et al., Crystal Growth & Design, 2011; COD 4500907"}, {"quantity": "b", "value": 7.101, "conditions": "at 153 K", "source": "Yang et al., Crystal Growth & Design, 2011; COD 4500907"}, {"quantity": "c", "value": 13.744, "conditions": "at 153 K", "source": "Yang et al., Crystal Growth & Design, 2011; COD 4500907"}, {"quantity": "β", "value": 106.87, "conditions": "at 153 K", "source": "Yang et al., Crystal Growth & Design, 2011; COD 4500907"}], "calculated": {"the local density approximation": [{"method": "LDA", "program": "our DFT code", "values": {"volume": 11.71, "a": 11.408, "b": 7.053, "c": 13.367, "β": 106.56}, "minus_measured": {"volume": -0.63, "a": -0.217, "b": -0.048, "c": -0.377, "β": -0.31}, "volume_above_measured_percent": -5.1, "vCPU_hours": 0.36, "longest_run": "Our DFT code, LDA single point with band energies (44 atoms, 24 k-points, bands at 51 k-points): 23 s on 16 vCPUs (AMD EPYC)"}], "GGAs": [{"method": "AM05", "program": "VASP 6.6.1", "values": {"volume": 12.7, "a": 11.771, "b": 7.165, "c": 13.933, "β": 107.93}, "minus_measured": {"volume": 0.36, "a": 0.146, "b": 0.064, "c": 0.189, "β": 1.06}, "volume_above_measured_percent": 3.0}, {"method": "BLYP", "program": "our DFT code", "values": {"volume": 13.2, "a": 11.945, "b": 7.212, "c": 14.201, "β": 108.28}, "minus_measured": {"volume": 0.86, "a": 0.32, "b": 0.111, "c": 0.457, "β": 1.41}, "volume_above_measured_percent": 7.0, "vCPU_hours": 0.87, "longest_run": "Our DFT code, BLYP single point with band energies (44 atoms, 24 k-points, bands at 53 k-points): 1.8 min on 16 vCPUs (Intel Xeon)"}, {"method": "PBE", "program": "VASP 6.6.1", "values": {"volume": 12.9, "a": 11.833, "b": 7.184, "c": 14.026, "β": 107.87}, "minus_measured": {"volume": 0.56, "a": 0.208, "b": 0.083, "c": 0.282, "β": 1.0}, "volume_above_measured_percent": 4.5}, {"method": "PBE", "program": "our DFT code", "values": {"volume": 12.9, "a": 11.839, "b": 7.179, "c": 14.033, "β": 107.91}, "minus_measured": {"volume": 0.56, "a": 0.214, "b": 0.078, "c": 0.289, "β": 1.04}, "volume_above_measured_percent": 4.5, "vCPU_hours": 0.39, "longest_run": "Our DFT code, PBE single point with band energies (44 atoms, 24 k-points, bands at 53 k-points): 20 s on 16 vCPUs (AMD EPYC)"}, {"method": "PBEsol", "program": "our DFT code", "values": {"volume": 12.4, "a": 11.657, "b": 7.139, "c": 13.733, "β": 107.36}, "minus_measured": {"volume": 0.06, "a": 0.032, "b": 0.038, "c": -0.011, "β": 0.49}, "volume_above_measured_percent": 0.5, "vCPU_hours": 0.45, "longest_run": "Our DFT code, PBEsol single point with band energies (44 atoms, 24 k-points, bands at 53 k-points): 31 s on 16 vCPUs (Intel Xeon)"}, {"method": "PBEsol", "program": "VASP 6.6.1", "values": {"volume": 12.42, "a": 11.663, "b": 7.138, "c": 13.759, "β": 107.43}, "minus_measured": {"volume": 0.08, "a": 0.038, "b": 0.037, "c": 0.015, "β": 0.56}, "volume_above_measured_percent": 0.7}, {"method": "revPBE", "program": "our DFT code", "values": {"volume": 13.44, "a": 12.012, "b": 7.243, "c": 14.318, "β": 108.34}, "minus_measured": {"volume": 1.1, "a": 0.387, "b": 0.142, "c": 0.574, "β": 1.47}, "volume_above_measured_percent": 8.9, "vCPU_hours": 0.45, "longest_run": "Our DFT code, revPBE single point with band energies (44 atoms, 24 k-points, bands at 53 k-points): 25 s on 16 vCPUs (AMD EPYC)"}, {"method": "RPBE", "program": "our DFT code", "values": {"volume": 13.55, "a": 12.047, "b": 7.251, "c": 14.379, "β": 108.37}, "minus_measured": {"volume": 1.21, "a": 0.422, "b": 0.15, "c": 0.635, "β": 1.5}, "volume_above_measured_percent": 9.8, "vCPU_hours": 0.43, "longest_run": "Our DFT code, RPBE single point with band energies (44 atoms, 24 k-points, bands at 53 k-points): 28 s on 16 vCPUs (AMD EPYC)"}], "GGAs with dispersion forces": [{"method": "BEEF-vdW", "program": "VASP 6.6.1", "values": {"volume": 12.98, "a": 11.871, "b": 7.15, "c": 14.123, "β": 107.66}, "minus_measured": {"volume": 0.64, "a": 0.246, "b": 0.049, "c": 0.379, "β": 0.79}, "volume_above_measured_percent": 5.2}, {"method": "optB86b-vdW", "program": "VASP 6.6.1", "values": {"volume": 12.41, "a": 11.629, "b": 7.137, "c": 13.716, "β": 106.46}, "minus_measured": {"volume": 0.07, "a": 0.004, "b": 0.036, "c": -0.028, "β": -0.41}, "volume_above_measured_percent": 0.5}, {"method": "optB88-vdW", "program": "VASP 6.6.1", "values": {"volume": 12.42, "a": 11.641, "b": 7.131, "c": 13.74, "β": 106.55}, "minus_measured": {"volume": 0.08, "a": 0.016, "b": 0.03, "c": -0.004, "β": -0.32}, "volume_above_measured_percent": 0.7}, {"method": "PBE+D3", "program": "our DFT code", "values": {"volume": 12.44, "a": 11.672, "b": 7.122, "c": 13.774, "β": 107.05}, "minus_measured": {"volume": 0.1, "a": 0.047, "b": 0.021, "c": 0.03, "β": 0.18}, "volume_above_measured_percent": 0.8, "vCPU_hours": 0.42, "longest_run": "Our DFT code, PBE+D3 relaxation (44 atoms, 24 k-points, 7 steps): 22 s on 16 vCPUs (AMD EPYC)"}, {"method": "rev-vdW-DF2", "program": "VASP 6.6.1", "values": {"volume": 12.45, "a": 11.651, "b": 7.139, "c": 13.747, "β": 106.7}, "minus_measured": {"volume": 0.11, "a": 0.026, "b": 0.038, "c": 0.003, "β": -0.17}, "volume_above_measured_percent": 0.9}, {"method": "revPBE+D3", "program": "our DFT code", "values": {"volume": 12.57, "a": 11.715, "b": 7.12, "c": 13.868, "β": 107}, "minus_measured": {"volume": 0.23, "a": 0.09, "b": 0.019, "c": 0.124, "β": 0.13}, "volume_above_measured_percent": 1.9, "vCPU_hours": 0.54, "longest_run": "Our DFT code, revPBE+D3 single point (44 atoms, 72 k-points): 34 s on 16 vCPUs (Intel Xeon)"}, {"method": "rVV10", "program": "VASP 6.6.1", "values": {"volume": 12.49, "a": 11.662, "b": 7.151, "c": 13.747, "β": 106.6}, "minus_measured": {"volume": 0.15, "a": 0.037, "b": 0.05, "c": 0.003, "β": -0.27}, "volume_above_measured_percent": 1.2}, {"method": "vdW-DF-cx", "program": "VASP 6.6.1", "values": {"volume": 12.51, "a": 11.66, "b": 7.163, "c": 13.764, "β": 106.69}, "minus_measured": {"volume": 0.17, "a": 0.035, "b": 0.062, "c": 0.02, "β": -0.18}, "volume_above_measured_percent": 1.4}, {"method": "vdW-DF2", "program": "VASP 6.6.1", "values": {"volume": 12.93, "a": 11.833, "b": 7.177, "c": 14.028, "β": 107.22}, "minus_measured": {"volume": 0.59, "a": 0.208, "b": 0.076, "c": 0.284, "β": 0.35}, "volume_above_measured_percent": 4.8}, {"method": "vdW-DF3-opt2", "program": "VASP 6.6.1", "values": {"volume": 12.32, "a": 11.605, "b": 7.124, "c": 13.683, "β": 106.55}, "minus_measured": {"volume": -0.02, "a": -0.02, "b": 0.023, "c": -0.061, "β": -0.32}, "volume_above_measured_percent": -0.1}], "meta-GGAs": [{"method": "LAK", "program": "VASP 6.6.1", "values": {"volume": 12.35, "a": 11.632, "b": 7.111, "c": 13.731, "β": 106.86}, "minus_measured": {"volume": 0.01, "a": 0.007, "b": 0.01, "c": -0.013, "β": -0.01}, "volume_above_measured_percent": 0.1}, {"method": "MS2", "program": "VASP 6.6.1", "values": {"volume": 12.36, "a": 11.658, "b": 7.096, "c": 13.777, "β": 107.41}, "minus_measured": {"volume": 0.02, "a": 0.033, "b": -0.005, "c": 0.033, "β": 0.54}, "volume_above_measured_percent": 0.2}, {"method": "r²SCAN", "program": "our DFT code", "values": {"volume": 12.37, "a": 11.636, "b": 7.111, "c": 13.756, "β": 106.98}, "minus_measured": {"volume": 0.03, "a": 0.011, "b": 0.01, "c": 0.012, "β": 0.11}, "volume_above_measured_percent": 0.3, "vCPU_hours": 0.96, "longest_run": "Our DFT code, r²SCAN single point with band energies (44 atoms, 24 k-points, bands at 53 k-points): 1.9 min on 16 vCPUs (AMD EPYC)"}, {"method": "r²SCAN", "program": "VASP 6.6.1", "values": {"volume": 12.4, "a": 11.648, "b": 7.112, "c": 13.785, "β": 107.1}, "minus_measured": {"volume": 0.06, "a": 0.023, "b": 0.011, "c": 0.041, "β": 0.23}, "volume_above_measured_percent": 0.5}, {"method": "r²SCAN", "program": "ABINIT 10.8.3", "values": {"volume": 12.43, "a": 11.659, "b": 7.115, "c": 13.791, "β": 106.99}, "minus_measured": {"volume": 0.09, "a": 0.034, "b": 0.014, "c": 0.047, "β": 0.12}, "volume_above_measured_percent": 0.8}, {"method": "r²SCAN+D3", "program": "our DFT code", "values": {"volume": 12.15, "a": 11.543, "b": 7.093, "c": 13.618, "β": 106.43}, "minus_measured": {"volume": -0.19, "a": -0.082, "b": -0.008, "c": -0.126, "β": -0.44}, "volume_above_measured_percent": -1.5, "vCPU_hours": 0.7, "longest_run": "Our DFT code, r²SCAN+D3 single point with band energies (44 atoms, 24 k-points, bands at 51 k-points): 62 s on 16 vCPUs (Intel Xeon)"}, {"method": "r²SCAN+D4", "program": "our DFT code", "values": {"volume": 12.23, "a": 11.576, "b": 7.099, "c": 13.671, "β": 106.64}, "minus_measured": {"volume": -0.11, "a": -0.049, "b": -0.002, "c": -0.073, "β": -0.23}, "volume_above_measured_percent": -0.9, "vCPU_hours": 0.7, "longest_run": "Our DFT code, r²SCAN+D4 relaxation (44 atoms, 24 k-points, 6 steps): 65 s on 16 vCPUs (Intel Xeon)"}, {"method": "r²SCAN+rVV10", "program": "our DFT code", "values": {"volume": 12.14, "a": 11.535, "b": 7.093, "c": 13.607, "β": 106.34}, "minus_measured": {"volume": -0.2, "a": -0.09, "b": -0.008, "c": -0.137, "β": -0.53}, "volume_above_measured_percent": -1.6, "vCPU_hours": 0.45, "longest_run": "Our DFT code, r²SCAN+rVV10 single point with band energies (44 atoms, 24 k-points, bands at 51 k-points): 27 s on 16 vCPUs (AMD EPYC)"}], "hybrid functionals": [{"method": "B3LYP", "program": "our DFT code", "values": {"volume": 12.77, "a": 11.814, "b": 7.133, "c": 14.028, "β": 108.06}, "minus_measured": {"volume": 0.43, "a": 0.189, "b": 0.032, "c": 0.284, "β": 1.19}, "volume_above_measured_percent": 3.5, "vCPU_hours": 1.6, "longest_run": "Our DFT code, B3LYP single point with band energies (44 atoms, 15 k-points, bands at 1 k-point): 2.1 min on 16 vCPUs (Intel Xeon)"}, {"method": "HSE06", "program": "our DFT code", "values": {"volume": 12.53, "a": 11.722, "b": 7.106, "c": 13.898, "β": 107.77}, "minus_measured": {"volume": 0.19, "a": 0.097, "b": 0.005, "c": 0.154, "β": 0.9}, "volume_above_measured_percent": 1.5, "vCPU_hours": 1.5, "longest_run": "Our DFT code, HSE06 single point with band energies (44 atoms, 15 k-points, bands at 1 k-point): 2.2 min on 16 vCPUs (AMD EPYC)"}, {"method": "HSE06", "program": "VASP 6.6.1", "values": {"volume": 12.53, "a": 11.718, "b": 7.105, "c": 13.902, "β": 107.77}, "minus_measured": {"volume": 0.19, "a": 0.093, "b": 0.004, "c": 0.158, "β": 0.9}, "volume_above_measured_percent": 1.5}, {"method": "HSE06+D3", "program": "our DFT code", "values": {"volume": 12.01, "a": 11.522, "b": 7.049, "c": 13.581, "β": 106.68}, "minus_measured": {"volume": -0.33, "a": -0.103, "b": -0.052, "c": -0.163, "β": -0.19}, "volume_above_measured_percent": -2.7, "vCPU_hours": 1.3, "longest_run": "Our DFT code, HSE06 single point with band energies (44 atoms, 15 k-points, bands at 1 k-point): 96 s on 16 vCPUs (Intel Xeon)"}, {"method": "HSEsol", "program": "our DFT code", "values": {"volume": 12.17, "a": 11.586, "b": 7.079, "c": 13.678, "β": 107.37}, "minus_measured": {"volume": -0.17, "a": -0.039, "b": -0.022, "c": -0.066, "β": 0.5}, "volume_above_measured_percent": -1.4, "vCPU_hours": 5.8, "longest_run": "Our DFT code, HSEsol relaxation (44 atoms, 9 k-points, 10 steps): 11 min on 16 vCPUs (AMD EPYC)"}, {"method": "PBE0", "program": "our DFT code", "values": {"volume": 12.51, "a": 11.717, "b": 7.105, "c": 13.89, "β": 107.75}, "minus_measured": {"volume": 0.17, "a": 0.092, "b": 0.004, "c": 0.146, "β": 0.88}, "volume_above_measured_percent": 1.4, "vCPU_hours": 1.9, "longest_run": "Our DFT code, PBE0 relaxation (44 atoms, 9 k-points, 7 steps): 2.4 min on 16 vCPUs (Intel Xeon)"}, {"method": "r²SCAN0", "program": "our DFT code", "values": {"volume": 12.19, "a": 11.585, "b": 7.067, "c": 13.704, "β": 107.06}, "minus_measured": {"volume": -0.15, "a": -0.04, "b": -0.034, "c": -0.04, "β": 0.19}, "volume_above_measured_percent": -1.2, "vCPU_hours": 1.9, "longest_run": "Our DFT code, r²SCAN0 single point with band energies (44 atoms, 15 k-points, bands at 1 k-point): 3.3 min on 16 vCPUs (Intel Xeon)"}, {"method": "r²SCANh", "program": "our DFT code", "values": {"volume": 12.3, "a": 11.614, "b": 7.093, "c": 13.735, "β": 107.01}, "minus_measured": {"volume": -0.04, "a": -0.011, "b": -0.008, "c": -0.009, "β": 0.14}, "volume_above_measured_percent": -0.3, "vCPU_hours": 1.0, "longest_run": "Our DFT code, r²SCANh single point with band energies (44 atoms, 15 k-points, bands at 1 k-point): 40 s on 16 vCPUs (AMD EPYC)"}]}, "without_a_value": [{"methods": ["SCAN in VASP"], "why": "Our set-up doesn't run it."}, {"methods": ["revTPSS in VASP"], "why": "Our set-up doesn't run it."}, {"methods": ["r²SCAN-L in VASP"], "why": "Our set-up doesn't run it."}, {"methods": ["OFR2 in VASP"], "why": "Our set-up doesn't run it."}]}